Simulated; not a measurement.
{"formula": "CuGaTe2", "space_group": "I-42d", "property": "cell", "units": {"volume": "Å³ per atom", "a": "Å", "c": "Å"}, "notes": ["The measured volume is a single paper's, mostly at room temperature, and other papers' can differ from it by 1 or 2%.", "A calculated cell leaves out zero-point and thermal expansion, unless its method names them.", "The starting structure is a calculated one from the Materials Project, with 8 atoms in the primitive cell.", "A method without structure_from relaxed the crystal itself. Its time sums all of its runs on this crystal, with any search of magnetic orders. A method with structure_from starts from that ground state, whose runs its time leaves out, and so does one with relaxed_again_from, which then relaxes the crystal by its own method. Runs on elements and free atoms, which many crystals share, are mostly left out too. Machines differ, so like runs' times can differ severalfold. K-points are counted before symmetry."], "measured": [{"quantity": "volume", "value": 26.74, "conditions": "at an unlisted temperature", "source": "Hahn et al., Zeitschrift für anorganische und allgemeine Chemie 271, 153, 1953; COD 1542204"}, {"quantity": "a", "value": 5.994, "conditions": "at an unlisted temperature", "source": "Hahn et al., Zeitschrift für anorganische und allgemeine Chemie 271, 153, 1953; COD 1542204"}, {"quantity": "c", "value": 11.91, "conditions": "at an unlisted temperature", "source": "Hahn et al., Zeitschrift für anorganische und allgemeine Chemie 271, 153, 1953; COD 1542204"}], "calculated": {"the local density approximation": [{"method": "LDA", "program": "our DFT code", "values": {"volume": 25.91, "a": 5.92, "c": 11.827}, "minus_measured": {"volume": -0.83, "a": -0.074, "c": -0.083}, "volume_above_measured_percent": -3.1, "vCPU_hours": 0.1, "longest_run": "Our DFT code, LDA relaxation (8 atoms, 5×5×5 k-mesh, 4 steps): 20 s on 4 vCPUs (AMD EPYC)"}], "GGAs": [{"method": "AM05", "program": "VASP 6.6.1", "values": {"volume": 27.0, "a": 6.003, "c": 11.987}, "minus_measured": {"volume": 0.26, "a": 0.009, "c": 0.077}, "volume_above_measured_percent": 0.9}, {"method": "BLYP", "program": "our DFT code", "values": {"volume": 30.35, "a": 6.24, "c": 12.469}, "minus_measured": {"volume": 3.61, "a": 0.246, "c": 0.559}, "volume_above_measured_percent": 13.5, "vCPU_hours": 0.27, "longest_run": "Our DFT code, BLYP single point with band energies (8 atoms, 200 k-points, bands at 102 k-points): 32 s on 4 vCPUs (AMD EPYC)"}, {"method": "PBE", "program": "VASP 6.6.1", "values": {"volume": 28.25, "a": 6.094, "c": 12.169}, "minus_measured": {"volume": 1.51, "a": 0.1, "c": 0.259}, "volume_above_measured_percent": 5.6}, {"method": "PBE", "program": "our DFT code", "values": {"volume": 28.25, "a": 6.094, "c": 12.169}, "minus_measured": {"volume": 1.51, "a": 0.1, "c": 0.259}, "volume_above_measured_percent": 5.6, "vCPU_hours": 0.12, "longest_run": "Our DFT code, PBE relaxation (8 atoms, 5×5×5 k-mesh, 5 steps): 35 s on 4 vCPUs (AMD EPYC)"}, {"method": "PBEsol", "program": "our DFT code", "values": {"volume": 26.76, "a": 5.984, "c": 11.953}, "minus_measured": {"volume": 0.02, "a": -0.01, "c": 0.043}, "volume_above_measured_percent": 0.0, "vCPU_hours": 0.12, "longest_run": "Our DFT code, PBEsol relaxation (8 atoms, 5×5×5 k-mesh, 5 steps): 27 s on 4 vCPUs (AMD EPYC)"}, {"method": "PBEsol", "program": "VASP 6.6.1", "values": {"volume": 26.79, "a": 5.987, "c": 11.958}, "minus_measured": {"volume": 0.05, "a": -0.007, "c": 0.048}, "volume_above_measured_percent": 0.2}, {"method": "revPBE", "program": "our DFT code", "values": {"volume": 29.03, "a": 6.151, "c": 12.278}, "minus_measured": {"volume": 2.29, "a": 0.157, "c": 0.368}, "volume_above_measured_percent": 8.6, "vCPU_hours": 0.12, "longest_run": "Our DFT code, revPBE relaxation (8 atoms, 5×5×5 k-mesh, 5 steps): 30 s on 4 vCPUs (AMD EPYC)"}, {"method": "RPBE", "program": "our DFT code", "values": {"volume": 29.35, "a": 6.174, "c": 12.321}, "minus_measured": {"volume": 2.61, "a": 0.18, "c": 0.411}, "volume_above_measured_percent": 9.7, "vCPU_hours": 0.12, "longest_run": "Our DFT code, RPBE relaxation (8 atoms, 5×5×5 k-mesh, 5 steps): 30 s on 4 vCPUs (AMD EPYC)"}, {"method": "PBEsol, at 300 K with vibrations, on the crystal relaxed again in that", "program": "Our DFT code; the learned potential PET-OMAD; the learned potential PET-MAD; the learned potential PET-OMat", "relaxed_again_from": "r²SCAN+rVV10", "calculation": "quasi-harmonic phonons", "notes": ["Learned potentials only chose its wavevectors and screened its stability."], "values": {"volume": 27.0}, "details": {"volume": "and 26.75 without them"}, "minus_measured": {"volume": 0.26}, "vCPU_hours": 56, "longest_run": "Our DFT code, PBEsol single point (32 atoms, 72 k-points): 4.1 min on 16 vCPUs (Intel Xeon)"}], "GGAs with dispersion forces": [{"method": "BEEF-vdW", "program": "VASP 6.6.1", "values": {"volume": 29.11, "a": 6.158, "c": 12.284}, "minus_measured": {"volume": 2.37, "a": 0.164, "c": 0.374}, "volume_above_measured_percent": 8.9}, {"method": "optB86b-vdW", "program": "VASP 6.6.1", "values": {"volume": 27.63, "a": 6.05, "c": 12.078}, "minus_measured": {"volume": 0.89, "a": 0.056, "c": 0.168}, "volume_above_measured_percent": 3.3}, {"method": "optB88-vdW", "program": "VASP 6.6.1", "values": {"volume": 28.21, "a": 6.092, "c": 12.162}, "minus_measured": {"volume": 1.47, "a": 0.098, "c": 0.252}, "volume_above_measured_percent": 5.5}, {"method": "PBE+D3", "program": "our DFT code", "values": {"volume": 27.01, "a": 6.005, "c": 11.982}, "minus_measured": {"volume": 0.27, "a": 0.011, "c": 0.072}, "volume_above_measured_percent": 1.0, "vCPU_hours": 0.11, "longest_run": "Our DFT code, PBE+D3 relaxation (8 atoms, 5×5×5 k-mesh, 4 steps): 27 s on 4 vCPUs (AMD EPYC)"}, {"method": "rev-vdW-DF2", "program": "VASP 6.6.1", "values": {"volume": 27.75, "a": 6.058, "c": 12.096}, "minus_measured": {"volume": 1.01, "a": 0.064, "c": 0.186}, "volume_above_measured_percent": 3.8}, {"method": "revPBE+D3", "program": "our DFT code", "values": {"volume": 26.57, "a": 5.974, "c": 11.911}, "minus_measured": {"volume": -0.17, "a": -0.02, "c": 0.001}, "volume_above_measured_percent": -0.7, "vCPU_hours": 0.1, "longest_run": "Our DFT code, revPBE+D3 relaxation (8 atoms, 5×5×5 k-mesh, 5 steps): 27 s on 4 vCPUs (AMD EPYC)"}, {"method": "rVV10", "program": "VASP 6.6.1", "values": {"volume": 28.8, "a": 6.132, "c": 12.254}, "minus_measured": {"volume": 2.06, "a": 0.138, "c": 0.344}, "volume_above_measured_percent": 7.7}, {"method": "vdW-DF-cx", "program": "VASP 6.6.1", "values": {"volume": 27.18, "a": 6.018, "c": 12.01}, "minus_measured": {"volume": 0.44, "a": 0.024, "c": 0.1}, "volume_above_measured_percent": 1.6}, {"method": "vdW-DF2", "program": "VASP 6.6.1", "values": {"volume": 31.37, "a": 6.309, "c": 12.61}, "minus_measured": {"volume": 4.63, "a": 0.315, "c": 0.7}, "volume_above_measured_percent": 17.3}, {"method": "vdW-DF3-opt2", "program": "VASP 6.6.1", "values": {"volume": 27.61, "a": 6.048, "c": 12.077}, "minus_measured": {"volume": 0.87, "a": 0.054, "c": 0.167}, "volume_above_measured_percent": 3.2}], "meta-GGAs": [{"method": "LAK", "program": "VASP 6.6.1", "values": {"volume": 29.05, "a": 6.157, "c": 12.26}, "minus_measured": {"volume": 2.31, "a": 0.163, "c": 0.35}, "volume_above_measured_percent": 8.6}, {"method": "MS2", "program": "VASP 6.6.1", "values": {"volume": 26.73, "a": 5.984, "c": 11.945}, "minus_measured": {"volume": -0.01, "a": -0.01, "c": 0.035}, "volume_above_measured_percent": 0.0}, {"method": "OFR2", "program": "VASP 6.6.1", "values": {"volume": 26.64, "a": 5.978, "c": 11.928}, "minus_measured": {"volume": -0.1, "a": -0.016, "c": 0.018}, "volume_above_measured_percent": -0.4}, {"method": "revTPSS", "program": "VASP 6.6.1", "values": {"volume": 27.15, "a": 6.015, "c": 12.006}, "minus_measured": {"volume": 0.41, "a": 0.021, "c": 0.096}, "volume_above_measured_percent": 1.5}, {"method": "r²SCAN", "program": "our DFT code", "values": {"volume": 27.33, "a": 6.032, "c": 12.018}, "minus_measured": {"volume": 0.59, "a": 0.038, "c": 0.108}, "volume_above_measured_percent": 2.2, "vCPU_hours": 0.15, "longest_run": "Our DFT code, r²SCAN relaxation (8 atoms, 5×5×5 k-mesh, 4 steps): 41 s on 4 vCPUs (AMD EPYC)"}, {"method": "r²SCAN", "program": "VASP 6.6.1", "values": {"volume": 27.31, "a": 6.03, "c": 12.014}, "minus_measured": {"volume": 0.57, "a": 0.036, "c": 0.104}, "volume_above_measured_percent": 2.1}, {"method": "r²SCAN", "program": "ABINIT 10.8.3", "values": {"volume": 27.48, "a": 6.046, "c": 12.029}, "minus_measured": {"volume": 0.74, "a": 0.052, "c": 0.119}, "volume_above_measured_percent": 2.8}, {"method": "r²SCAN+D3", "program": "our DFT code", "values": {"volume": 26.83, "a": 5.995, "c": 11.945}, "minus_measured": {"volume": 0.09, "a": 0.001, "c": 0.035}, "volume_above_measured_percent": 0.3, "vCPU_hours": 0.17, "longest_run": "Our DFT code, r²SCAN+D3 relaxation (8 atoms, 5×5×5 k-mesh, 6 steps): 55 s on 4 vCPUs (AMD EPYC)"}, {"method": "r²SCAN+D4", "program": "our DFT code", "values": {"volume": 26.96, "a": 6.005, "c": 11.96}, "minus_measured": {"volume": 0.22, "a": 0.011, "c": 0.05}, "volume_above_measured_percent": 0.8, "vCPU_hours": 0.15, "longest_run": "Our DFT code, r²SCAN+D4 relaxation (8 atoms, 5×5×5 k-mesh, 4 steps): 42 s on 4 vCPUs (AMD EPYC)"}, {"method": "r²SCAN+rVV10", "program": "our DFT code", "values": {"volume": 26.91, "a": 6.002, "c": 11.954}, "minus_measured": {"volume": 0.17, "a": 0.008, "c": 0.044}, "volume_above_measured_percent": 0.6, "vCPU_hours": 0.38, "longest_run": "Our DFT code, r²SCAN+rVV10 relaxation (8 atoms, 5×5×5 k-mesh, 4 steps): 1.8 min on 4 vCPUs (Intel Xeon)"}, {"method": "SCAN", "program": "VASP 6.6.1", "values": {"volume": 26.92, "a": 5.999, "c": 11.968}, "minus_measured": {"volume": 0.18, "a": 0.005, "c": 0.058}, "volume_above_measured_percent": 0.7}, {"method": "r²SCAN+rVV10, at 300 K with vibrations", "program": "Our DFT code; the learned potential PET-OMAD; the learned potential PET-MAD; the learned potential PET-OMat", "structure_from": "r²SCAN+rVV10", "calculation": "quasi-harmonic phonons", "notes": ["Learned potentials only chose its wavevectors and screened its stability."], "values": {"volume": 27.17}, "details": {"volume": "and 26.91 without them"}, "minus_measured": {"volume": 0.43}, "vCPU_hours": 162, "longest_run": "Our DFT code, r²SCAN+rVV10 single point (32 atoms, 72 k-points): 12 min on 16 vCPUs (Intel Xeon)"}], "hybrid functionals": [{"method": "B3LYP", "program": "our DFT code", "values": {"volume": 29.23, "a": 6.178, "c": 12.257}, "minus_measured": {"volume": 2.49, "a": 0.184, "c": 0.347}, "volume_above_measured_percent": 9.3, "vCPU_hours": 1.9, "longest_run": "Our DFT code, B3LYP single point (8 atoms, 75 k-points, spin-polarised): 96 s on 16 vCPUs (AMD EPYC)"}, {"method": "HSE06", "program": "our DFT code", "values": {"volume": 27.65, "a": 6.064, "c": 12.032}, "minus_measured": {"volume": 0.91, "a": 0.07, "c": 0.122}, "volume_above_measured_percent": 3.4, "vCPU_hours": 3.1, "longest_run": "Our DFT code, HSE06 single point (8 atoms, 75 k-points, spin-polarised): 3.7 min on 16 vCPUs (Intel Xeon)"}, {"method": "HSE06+D3", "program": "our DFT code", "values": {"volume": 26.23, "a": 5.957, "c": 11.826}, "minus_measured": {"volume": -0.51, "a": -0.037, "c": -0.084}, "volume_above_measured_percent": -1.9, "vCPU_hours": 5.1, "longest_run": "Our DFT code, HSE06+D3 relaxation (8 atoms, 75 k-points, 5 steps): 7.1 min on 16 vCPUs (Intel Xeon)"}, {"method": "HSEsol", "program": "our DFT code", "values": {"volume": 26.66, "a": 5.988, "c": 11.895}, "minus_measured": {"volume": -0.08, "a": -0.006, "c": -0.015}, "volume_above_measured_percent": -0.3, "vCPU_hours": 3.9, "longest_run": "Our DFT code, HSEsol single point (8 atoms, 75 k-points, spin-polarised): 5.4 min on 16 vCPUs (Intel Xeon)"}, {"method": "PBE0", "program": "our DFT code", "values": {"volume": 27.56, "a": 6.059, "c": 12.012}, "minus_measured": {"volume": 0.82, "a": 0.065, "c": 0.102}, "volume_above_measured_percent": 3.1, "vCPU_hours": 2.1, "longest_run": "Our DFT code, PBE0 relaxation (8 atoms, 75 k-points, 5 steps): 2.0 min on 16 vCPUs (Intel Xeon)"}, {"method": "r²SCAN0", "program": "our DFT code", "values": {"volume": 27.18, "a": 6.033, "c": 11.947}, "minus_measured": {"volume": 0.44, "a": 0.039, "c": 0.037}, "volume_above_measured_percent": 1.6, "vCPU_hours": 2.3, "longest_run": "Our DFT code, r²SCAN0 single point (8 atoms, 75 k-points, spin-polarised): 2.6 min on 16 vCPUs (AMD EPYC)"}, {"method": "r²SCANh", "program": "our DFT code", "values": {"volume": 27.24, "a": 6.035, "c": 11.967}, "minus_measured": {"volume": 0.5, "a": 0.041, "c": 0.057}, "volume_above_measured_percent": 1.9, "vCPU_hours": 1.8, "longest_run": "Our DFT code, r²SCANh single point (8 atoms, 75 k-points): 1.7 min on 16 vCPUs (Intel Xeon)"}], "quantum Monte Carlo and coupled clusters": [{"method": "AFQMC", "program": "Our DFT code; VASP 6.6.1", "structure_from": "r²SCAN+rVV10", "calculation": "AFQMC on the volume", "qualified_as": {"volume": "in a supercell of 8 atoms, carried to the infinite crystal by the RPA"}, "uncertainty_of_the_calculation": {"volume": 0.56}, "notes": ["Our DFT code calculated the energy by auxiliary-field quantum Monte Carlo (AFQMC) at 24.35, 26.91 and 29.74 Å³ per atom, in a supercell of 8 atoms at one k-point, with a basis made from PBEsol's orbitals. VASP carried it to the infinite crystal by the random-phase approximation (RPA) on Hartree–Fock orbitals. The cell's shape changes as it does under a slight pressure in r²SCAN+rVV10. At each volume, r²SCAN+rVV10 relaxed the atoms."], "values": {"volume": 27.06}, "minus_measured": {"volume": 0.32}}]}, "without_a_value": [{"methods": ["r²SCAN-L in VASP"], "why": "It gave no result. The electrons did not reach self-consistency."}]}